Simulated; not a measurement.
{"formula": "TbPO4", "space_group": "I4_1/amd", "property": "cell", "units": {"volume": "Å³ per atom", "a": "Å", "c": "Å"}, "notes": ["The measured volume is a single paper's, mostly at room temperature, and other papers' can differ from it by 1 or 2%.", "A calculated cell leaves out zero-point and thermal expansion, unless its method names them.", "The starting structure is a measured one from the Crystallography Open Database, with 12 atoms in the primitive cell.", "Our PAW files hold the 4f electrons of Tb in the core, as those of a trivalent ion, so its 4f moments and levels are left out unless a method treats that shell by name.", "A method without structure_from relaxed the crystal itself. Its time sums all of its runs on this crystal, with any search of magnetic orders. A method with structure_from starts from that ground state, whose runs its time leaves out, and so does one with relaxed_again_from, which then relaxes the crystal by its own method. Runs on elements and free atoms, which many crystals share, are mostly left out too. Machines differ, so like runs' times can differ severalfold. K-points are counted before symmetry."], "measured": [{"quantity": "volume", "value": 12.13, "conditions": "at an unlisted temperature", "source": "Ni et al., American Mineralogist 80, 21, 1995; COD 9001655"}, {"quantity": "a", "value": 6.931, "conditions": "at an unlisted temperature", "source": "Ni et al., American Mineralogist 80, 21, 1995; COD 9001655"}, {"quantity": "c", "value": 6.061, "conditions": "at an unlisted temperature", "source": "Ni et al., American Mineralogist 80, 21, 1995; COD 9001655"}], "calculated": {"the local density approximation": [{"method": "LDA", "program": "our DFT code", "values": {"volume": 11.65, "a": 6.837, "c": 5.98}, "minus_measured": {"volume": -0.48, "a": -0.094, "c": -0.081}, "volume_above_measured_percent": -4.0, "vCPU_hours": 0.053, "longest_run": "Our DFT code, LDA relaxation (12 atoms, 4×4×4 k-mesh, 7 steps): 20 s on 4 vCPUs (AMD EPYC)"}], "GGAs": [{"method": "AM05", "program": "VASP 6.6.1", "values": {"volume": 12.06, "a": 6.936, "c": 6.019}, "minus_measured": {"volume": -0.07, "a": 0.005, "c": -0.042}, "volume_above_measured_percent": -0.6}, {"method": "BLYP", "program": "our DFT code", "values": {"volume": 12.75, "a": 7.057, "c": 6.141}, "minus_measured": {"volume": 0.62, "a": 0.126, "c": 0.08}, "volume_above_measured_percent": 5.1, "vCPU_hours": 0.064, "longest_run": "Our DFT code, BLYP relaxation (12 atoms, 4×4×4 k-mesh, 7 steps): 21 s on 4 vCPUs (AMD EPYC)"}, {"method": "PBE", "program": "our DFT code", "values": {"volume": 12.44, "a": 7.005, "c": 6.081}, "minus_measured": {"volume": 0.31, "a": 0.074, "c": 0.02}, "volume_above_measured_percent": 2.5, "vCPU_hours": 0.081, "longest_run": "Our DFT code, PBE relaxation (12 atoms, 4×4×4 k-mesh, 7 steps): 37 s on 4 vCPUs (Intel Xeon)"}, {"method": "PBEsol", "program": "our DFT code", "values": {"volume": 12.01, "a": 6.917, "c": 6.023}, "minus_measured": {"volume": -0.12, "a": -0.014, "c": -0.038}, "volume_above_measured_percent": -1.0, "vCPU_hours": 0.054, "longest_run": "Our DFT code, PBEsol relaxation (12 atoms, 4×4×4 k-mesh, 6 steps): 18 s on 4 vCPUs (AMD EPYC)"}, {"method": "revPBE", "program": "our DFT code", "values": {"volume": 12.72, "a": 7.073, "c": 6.104}, "minus_measured": {"volume": 0.59, "a": 0.142, "c": 0.043}, "volume_above_measured_percent": 4.9, "vCPU_hours": 0.061, "longest_run": "Our DFT code, revPBE relaxation (12 atoms, 4×4×4 k-mesh, 7 steps): 22 s on 4 vCPUs (AMD EPYC)"}, {"method": "RPBE", "program": "our DFT code", "values": {"volume": 12.83, "a": 7.097, "c": 6.113}, "minus_measured": {"volume": 0.7, "a": 0.166, "c": 0.052}, "volume_above_measured_percent": 5.7, "vCPU_hours": 0.059, "longest_run": "Our DFT code, RPBE relaxation (12 atoms, 4×4×4 k-mesh, 7 steps): 21 s on 4 vCPUs (AMD EPYC)"}, {"method": "PBEsol, at 300 K with vibrations, on the crystal relaxed again in that", "program": "Our DFT code; the learned potential PET-OMat", "relaxed_again_from": "r²SCAN", "calculation": "quasi-harmonic phonons", "notes": ["Learned potentials only chose its wavevectors and screened its stability."], "values": {"volume": 12.1}, "details": {"volume": "and 12.01 without them"}, "minus_measured": {"volume": -0.03}, "vCPU_hours": 2.6, "longest_run": "Our DFT code, PBEsol single point (48 atoms, 16 k-points): 69 s on 4 vCPUs (AMD EPYC)"}], "GGAs with dispersion forces": [{"method": "BEEF-vdW", "program": "VASP 6.6.1", "values": {"volume": 12.5, "a": 7.012, "c": 6.098}, "minus_measured": {"volume": 0.37, "a": 0.081, "c": 0.037}, "volume_above_measured_percent": 3.0}, {"method": "optB86b-vdW", "program": "VASP 6.6.1", "values": {"volume": 12.14, "a": 6.931, "c": 6.066}, "minus_measured": {"volume": 0.01, "a": 0.0, "c": 0.005}, "volume_above_measured_percent": 0.1}, {"method": "optB88-vdW", "program": "VASP 6.6.1", "values": {"volume": 12.23, "a": 6.943, "c": 6.089}, "minus_measured": {"volume": 0.1, "a": 0.012, "c": 0.028}, "volume_above_measured_percent": 0.8}, {"method": "PBE+D3", "program": "our DFT code", "values": {"volume": 12.18, "a": 6.943, "c": 6.066}, "minus_measured": {"volume": 0.05, "a": 0.012, "c": 0.005}, "volume_above_measured_percent": 0.4, "vCPU_hours": 0.068, "longest_run": "Our DFT code, PBE+D3 single point (12 atoms, 4×4×4 k-mesh, spin-polarised): 19 s on 4 vCPUs (Intel Xeon)"}, {"method": "rev-vdW-DF2", "program": "VASP 6.6.1", "values": {"volume": 12.16, "a": 6.934, "c": 6.07}, "minus_measured": {"volume": 0.03, "a": 0.003, "c": 0.009}, "volume_above_measured_percent": 0.2}, {"method": "revPBE+D3", "program": "our DFT code", "values": {"volume": 12.2, "a": 6.94, "c": 6.079}, "minus_measured": {"volume": 0.07, "a": 0.009, "c": 0.018}, "volume_above_measured_percent": 0.5, "vCPU_hours": 0.063, "longest_run": "Our DFT code, revPBE+D3 relaxation (12 atoms, 4×4×4 k-mesh, 6 steps): 18 s on 4 vCPUs (AMD EPYC)"}, {"method": "rVV10", "program": "VASP 6.6.1", "values": {"volume": 12.43, "a": 6.974, "c": 6.131}, "minus_measured": {"volume": 0.3, "a": 0.043, "c": 0.07}, "volume_above_measured_percent": 2.4}, {"method": "vdW-DF-cx", "program": "VASP 6.6.1", "values": {"volume": 12.06, "a": 6.919, "c": 6.047}, "minus_measured": {"volume": -0.07, "a": -0.012, "c": -0.014}, "volume_above_measured_percent": -0.6}, {"method": "vdW-DF2", "program": "VASP 6.6.1", "values": {"volume": 12.84, "a": 7.049, "c": 6.2}, "minus_measured": {"volume": 0.71, "a": 0.118, "c": 0.139}, "volume_above_measured_percent": 5.8}, {"method": "vdW-DF3-opt2", "program": "VASP 6.6.1", "values": {"volume": 12.11, "a": 6.923, "c": 6.063}, "minus_measured": {"volume": -0.02, "a": -0.008, "c": 0.002}, "volume_above_measured_percent": -0.2}], "meta-GGAs": [{"method": "LAK", "program": "VASP 6.6.1", "values": {"volume": 12.23, "a": 6.948, "c": 6.082}, "minus_measured": {"volume": 0.1, "a": 0.017, "c": 0.021}, "volume_above_measured_percent": 0.8}, {"method": "MS2", "program": "VASP 6.6.1", "values": {"volume": 11.97, "a": 6.912, "c": 6.014}, "minus_measured": {"volume": -0.16, "a": -0.019, "c": -0.047}, "volume_above_measured_percent": -1.3}, {"method": "revTPSS", "program": "VASP 6.6.1", "values": {"volume": 12.17, "a": 6.953, "c": 6.043}, "minus_measured": {"volume": 0.04, "a": 0.022, "c": -0.018}, "volume_above_measured_percent": 0.3}, {"method": "r²SCAN", "program": "our DFT code", "values": {"volume": 12.08, "a": 6.926, "c": 6.043}, "minus_measured": {"volume": -0.05, "a": -0.005, "c": -0.018}, "volume_above_measured_percent": -0.5, "vCPU_hours": 0.067, "longest_run": "Our DFT code, r²SCAN single point with band energies (12 atoms, 4×4×4 k-mesh, bands at 61 k-points): 13 s on 4 vCPUs (Intel Xeon)"}, {"method": "r²SCAN", "program": "VASP 6.6.1", "values": {"volume": 12.06, "a": 6.923, "c": 6.042}, "minus_measured": {"volume": -0.07, "a": -0.008, "c": -0.019}, "volume_above_measured_percent": -0.6}, {"method": "r²SCAN+D3", "program": "our DFT code", "values": {"volume": 11.97, "a": 6.901, "c": 6.034}, "minus_measured": {"volume": -0.16, "a": -0.03, "c": -0.027}, "volume_above_measured_percent": -1.3, "vCPU_hours": 0.092, "longest_run": "Our DFT code, r²SCAN+D3 relaxation (12 atoms, 4×4×4 k-mesh, 7 steps): 28 s on 4 vCPUs (AMD EPYC)"}, {"method": "r²SCAN+D4", "program": "our DFT code", "values": {"volume": 11.99, "a": 6.904, "c": 6.035}, "minus_measured": {"volume": -0.14, "a": -0.027, "c": -0.026}, "volume_above_measured_percent": -1.2, "vCPU_hours": 0.083, "longest_run": "Our DFT code, r²SCAN+D4 relaxation (12 atoms, 4×4×4 k-mesh, 5 steps): 27 s on 4 vCPUs (AMD EPYC)"}, {"method": "r²SCAN+rVV10", "program": "our DFT code", "values": {"volume": 11.96, "a": 6.896, "c": 6.036}, "minus_measured": {"volume": -0.17, "a": -0.035, "c": -0.025}, "volume_above_measured_percent": -1.4, "vCPU_hours": 0.11, "longest_run": "Our DFT code, r²SCAN+rVV10 relaxation (12 atoms, 4×4×4 k-mesh, 6 steps): 23 s on 4 vCPUs (AMD EPYC)"}, {"method": "SCAN", "program": "VASP 6.6.1", "values": {"volume": 11.94, "a": 6.896, "c": 6.027}, "minus_measured": {"volume": -0.19, "a": -0.035, "c": -0.034}, "volume_above_measured_percent": -1.6}, {"method": "r²SCAN, at 300 K with vibrations", "program": "Our DFT code; the learned potential PET-OMat", "structure_from": "r²SCAN", "calculation": "quasi-harmonic phonons", "notes": ["Learned potentials only chose its wavevectors and screened its stability."], "values": {"volume": 12.17}, "details": {"volume": "and 12.08 without them"}, "minus_measured": {"volume": 0.04}, "vCPU_hours": 5.0, "longest_run": "Our DFT code, r²SCAN single point (24 atoms, 36 k-points): 64 s on 4 vCPUs (AMD EPYC)"}], "hybrid functionals": [{"method": "B3LYP", "program": "our DFT code", "values": {"volume": 12.39, "a": 6.987, "c": 6.09}, "minus_measured": {"volume": 0.26, "a": 0.056, "c": 0.029}, "volume_above_measured_percent": 2.1, "vCPU_hours": 0.53, "longest_run": "Our DFT code, B3LYP relaxation (12 atoms, 3×3×3 k-mesh, 6 steps): 69 s on 16 vCPUs (Intel Xeon)"}, {"method": "HSE06", "program": "our DFT code", "values": {"volume": 12.12, "a": 6.943, "c": 6.032}, "minus_measured": {"volume": -0.01, "a": 0.012, "c": -0.029}, "volume_above_measured_percent": -0.1, "vCPU_hours": 0.39, "longest_run": "Our DFT code, HSE06 relaxation (12 atoms, 3×3×3 k-mesh, 5 steps): 56 s on 16 vCPUs (Intel Xeon)"}, {"method": "HSE06+D3", "program": "our DFT code", "values": {"volume": 11.85, "a": 6.877, "c": 6.014}, "minus_measured": {"volume": -0.28, "a": -0.054, "c": -0.047}, "volume_above_measured_percent": -2.3, "vCPU_hours": 0.5, "longest_run": "Our DFT code, HSE06+D3 relaxation (12 atoms, 3×3×3 k-mesh, 4 steps): 58 s on 16 vCPUs (AMD EPYC)"}, {"method": "HSEsol", "program": "our DFT code", "values": {"volume": 11.82, "a": 6.88, "c": 5.995}, "minus_measured": {"volume": -0.31, "a": -0.051, "c": -0.066}, "volume_above_measured_percent": -2.5, "vCPU_hours": 0.43, "longest_run": "Our DFT code, HSEsol relaxation (12 atoms, 3×3×3 k-mesh, 5 steps): 53 s on 16 vCPUs (Intel Xeon)"}, {"method": "PBE0", "program": "our DFT code", "values": {"volume": 12.11, "a": 6.941, "c": 6.033}, "minus_measured": {"volume": -0.02, "a": 0.01, "c": -0.028}, "volume_above_measured_percent": -0.2, "vCPU_hours": 0.52, "longest_run": "Our DFT code, PBE0 relaxation (12 atoms, 3×3×3 k-mesh, 6 steps): 63 s on 16 vCPUs (Intel Xeon)"}, {"method": "r²SCAN0", "program": "our DFT code", "values": {"volume": 11.92, "a": 6.894, "c": 6.019}, "minus_measured": {"volume": -0.21, "a": -0.037, "c": -0.042}, "volume_above_measured_percent": -1.8, "vCPU_hours": 0.54, "longest_run": "Our DFT code, r²SCAN0 relaxation (12 atoms, 3×3×3 k-mesh, 6 steps): 70 s on 16 vCPUs (Intel Xeon)"}, {"method": "r²SCANh", "program": "our DFT code", "values": {"volume": 12.01, "a": 6.912, "c": 6.033}, "minus_measured": {"volume": -0.12, "a": -0.019, "c": -0.028}, "volume_above_measured_percent": -1.0, "vCPU_hours": 0.53, "longest_run": "Our DFT code, r²SCANh relaxation (12 atoms, 3×3×3 k-mesh, 5 steps): 68 s on 16 vCPUs (Intel Xeon)"}]}, "without_a_value": [{"methods": ["OFR2 in VASP"], "why": "Our set-up doesn't run it."}, {"methods": ["r²SCAN-L in VASP"], "why": "Our set-up doesn't run it."}, {"methods": ["AFQMC on the volume, on r²SCAN in our DFT code"], "why": "Our set-up doesn't run it: AFQMC isn't set up for Tb, for want of an atomic dataset with which its Hartree–Fock and RPA parts are known to be sound."}]}